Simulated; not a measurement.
{"formula": "CeTe3", "space_group": "Cmcm", "property": "magnetic order and moments", "units": {}, "notes": ["A real order can be non-collinear, or repeat over a longer distance than any of the few arrangements that are calculated.", "A calculated order is given here only by its sort, so an antiferromagnetic one may have another pattern than the measured one.", "The starting structure is a calculated one from the Materials Project, with 8 atoms in the primitive cell.", "Each ground state has the lowest of a few collinear magnetic orders, which needn't be the real crystal's.", "A method without structure_from relaxed the crystal itself. Its time sums all of its runs on this crystal, with any search of magnetic orders. A method with structure_from starts from that ground state, whose runs its time leaves out, and so does one with relaxed_again_from, which then relaxes the crystal by its own method. Runs on elements and free atoms, which many crystals share, are mostly left out too. Machines differ, so like runs' times can differ severalfold. K-points are counted before symmetry."], "notes_on_several_methods": [{"methods": ["LDA, among collinear orders", "AM05, among collinear orders", "BLYP, among collinear orders", "PBE, among collinear orders", "PBEsol, among collinear orders", "revPBE, among collinear orders", "RPBE, among collinear orders", "BEEF-vdW, among collinear orders", "optB86b-vdW, among collinear orders", "optB88-vdW, among collinear orders", "PBE+D3, among collinear orders", "rev-vdW-DF2, among collinear orders", "revPBE+D3, among collinear orders", "rVV10, among collinear orders", "vdW-DF-cx, among collinear orders", "vdW-DF3-opt2, among collinear orders", "LAK, among collinear orders", "MS2, among collinear orders", "revTPSS, among collinear orders", "r²SCAN+D3, among collinear orders", "r²SCAN+D4, among collinear orders", "r²SCAN+rVV10, among collinear orders", "r²SCAN, among collinear orders", "SCAN, among collinear orders"], "note": "The ground state's runs didn't search the filling of the open d or f shell, so a state of lower energy, perhaps with a gap, may have been missed."}], "caution": "Some of these results are doubtful; see the notes after them.", "measured": [{"quantity": "magnetic order", "value": "antiferromagnetic", "conditions": "down to 1.8 K, by heat capacity and susceptibility, on a single crystal", "source": "Ru and Fisher, Physical Review B, 2006"}], "calculated": {"the local density approximation": [{"method": "LDA, among collinear orders", "program": "our DFT code", "qualified_as": {"magnetic order": "undecided"}, "values": {"magnetic order": "antiferromagnetic"}, "vCPU_hours": 23, "longest_run": "Our DFT code, LDA relaxation (32 atoms, 144 k-points, spin-polarised, 4 steps): 41 min on 16 vCPUs (AMD EPYC)"}], "GGAs": [{"method": "AM05, among collinear orders", "program": "VASP 6.6.1", "qualified_as": {"magnetic order": "undecided"}, "values": {"magnetic order": "antiferromagnetic"}}, {"method": "BLYP, among collinear orders", "program": "our DFT code", "qualified_as": {"magnetic order": "undecided"}, "caution": "Some of these results are doubtful; see the notes after them.", "values": {"magnetic order": "ferromagnetic"}, "vCPU_hours": 19, "longest_run": "Our DFT code, BLYP relaxation (8 atoms, 432 k-points, spin-polarised, cell with vacuum, 5 steps): 17 min on 16 vCPUs (Intel Xeon)", "notes_on_the_results": {"notes": ["Its relaxation moved far from the starting structure, so its bonding may differ from the real crystal's.", "Its layers, chains or molecules are all but unbound in this functional, so its volume probably depends on where the relaxation stopped."]}}, {"method": "PBE, among collinear orders", "program": "our DFT code", "qualified_as": {"magnetic order": "undecided"}, "values": {"magnetic order": "antiferromagnetic"}, "vCPU_hours": 5.0, "longest_run": "Our DFT code, PBE relaxation (8 atoms, 495 k-points, spin-polarised, 6 steps): 2.6 min on 16 vCPUs (AMD EPYC)"}, {"method": "PBEsol, among collinear orders", "program": "our DFT code", "qualified_as": {"magnetic order": "undecided"}, "values": {"magnetic order": "antiferromagnetic"}, "vCPU_hours": 11, "longest_run": "Our DFT code, PBEsol relaxation (16 atoms, 192 k-points, spin-polarised, 4 steps): 7.6 min on 16 vCPUs (Intel Xeon)"}, {"method": "revPBE, among collinear orders", "program": "our DFT code", "caution": "Some of these results are doubtful; see the notes after them.", "values": {"magnetic order": "antiferromagnetic"}, "vCPU_hours": 6.6, "longest_run": "Our DFT code, revPBE relaxation (8 atoms, 432 k-points, spin-polarised, 8 steps): 6.3 min on 16 vCPUs (Intel Xeon)", "notes_on_the_results": {"notes": ["Its relaxation moved far from the starting structure, so its bonding may differ from the real crystal's.", "Its layers, chains or molecules are all but unbound in this functional, so its volume probably depends on where the relaxation stopped."]}}, {"method": "RPBE, among collinear orders", "program": "our DFT code", "qualified_as": {"magnetic order": "undecided"}, "caution": "Some of these results are doubtful; see the notes after them.", "values": {"magnetic order": "antiferromagnetic"}, "vCPU_hours": 6.3, "longest_run": "Our DFT code, RPBE relaxation (8 atoms, 432 k-points, spin-polarised, 9 steps): 4.0 min on 16 vCPUs (AMD EPYC)", "notes_on_the_results": {"notes": ["Its relaxation moved far from the starting structure, so its bonding may differ from the real crystal's."]}}], "GGAs with dispersion forces": [{"method": "BEEF-vdW, among collinear orders", "program": "VASP 6.6.1", "qualified_as": {"magnetic order": "undecided"}, "caution": "Some of these results are doubtful; see the notes after them.", "values": {"magnetic order": "antiferromagnetic"}}, {"method": "optB86b-vdW, among collinear orders", "program": "VASP 6.6.1", "qualified_as": {"magnetic order": "undecided"}, "values": {"magnetic order": "ferromagnetic"}, "notes_on_the_results": {"notes": ["The list has an opposed order 19.4 meV per Ce below parallel spins, and no final run has, so they probably reached different fillings of the orbitals.", "The order is in doubt, and the difference isn't counted as a coupling of the spins."]}}, {"method": "optB88-vdW, among collinear orders", "program": "VASP 6.6.1", "caution": "Some of these results are doubtful; see the notes after them.", "values": {"magnetic order": "antiferromagnetic"}}, {"method": "PBE+D3, among collinear orders", "program": "our DFT code", "qualified_as": {"magnetic order": "undecided"}, "values": {"magnetic order": "antiferromagnetic"}, "vCPU_hours": 4.6, "longest_run": "Our DFT code, PBE+D3 single point (8 atoms, 160 k-points, spin-polarised, light settings): 4.0 min on 4 vCPUs (Intel Xeon)"}, {"method": "rev-vdW-DF2, among collinear orders", "program": "VASP 6.6.1", "values": {"magnetic order": "antiferromagnetic"}}, {"method": "revPBE+D3, among collinear orders", "program": "our DFT code", "qualified_as": {"magnetic order": "undecided"}, "values": {"magnetic order": "antiferromagnetic"}, "vCPU_hours": 64, "longest_run": "Our DFT code, revPBE+D3 relaxation (16 atoms, 192 k-points, spin-polarised, 4 steps): 38 min on 32 vCPUs (Intel Xeon)"}, {"method": "rVV10, among collinear orders", "program": "VASP 6.6.1", "qualified_as": {"magnetic order": "undecided"}, "caution": "Some of these results are doubtful; see the notes after them.", "values": {"magnetic order": "antiferromagnetic"}}, {"method": "vdW-DF-cx, among collinear orders", "program": "VASP 6.6.1", "qualified_as": {"magnetic order": "undecided"}, "values": {"magnetic order": "ferromagnetic"}}, {"method": "vdW-DF3-opt2, among collinear orders", "program": "VASP 6.6.1", "values": {"magnetic order": "antiferromagnetic"}}], "meta-GGAs": [{"method": "LAK, among collinear orders", "program": "VASP 6.6.1", "qualified_as": {"magnetic order": "undecided"}, "caution": "Some of these results are doubtful; see the notes after them.", "values": {"magnetic order": "antiferromagnetic"}, "notes_on_the_results": {"notes": ["An earlier run with moments ended about 14 meV per atom below this state, in a state of the electrons that the final runs didn't find again. So the energy here is probably too high by about that, and the differences between the orders are in doubt and aren't counted as couplings."]}}, {"method": "MS2, among collinear orders", "program": "VASP 6.6.1", "qualified_as": {"magnetic order": "undecided"}, "notes": ["In our tests on magnetic metals, MS2's runs in VASP on one structure settled in states up to 0.17 eV per atom apart."], "caution": "Some of these results are doubtful; see the notes after them.", "values": {"magnetic order": "antiferromagnetic"}}, {"method": "revTPSS, among collinear orders", "program": "VASP 6.6.1", "qualified_as": {"magnetic order": "undecided"}, "values": {"magnetic order": "antiferromagnetic"}}, {"method": "r²SCAN+D3, among collinear orders", "program": "our DFT code", "qualified_as": {"magnetic order": "undecided"}, "caution": "Some of these results are doubtful; see the notes after them.", "values": {"magnetic order": "antiferromagnetic"}, "vCPU_hours": 17, "longest_run": "Our DFT code, r²SCAN+D3 relaxation (16 atoms, 96 k-points, spin-polarised, 6 steps): 16 min on 32 vCPUs (Intel Xeon)"}, {"method": "r²SCAN+D4, among collinear orders", "program": "our DFT code", "qualified_as": {"magnetic order": "undecided"}, "caution": "Some of these results are doubtful; see the notes after them.", "values": {"magnetic order": "antiferromagnetic"}, "vCPU_hours": 20, "longest_run": "Our DFT code, r²SCAN+D4 relaxation (16 atoms, 96 k-points, spin-polarised, 6 steps): 25 min on 32 vCPUs (Intel Xeon)"}, {"method": "r²SCAN+rVV10, among collinear orders", "program": "our DFT code", "qualified_as": {"magnetic order": "undecided"}, "caution": "Some of these results are doubtful; see the notes after them.", "values": {"magnetic order": "antiferromagnetic"}, "vCPU_hours": 33, "longest_run": "Our DFT code, r²SCAN+rVV10 relaxation (16 atoms, 96 k-points, spin-polarised, 6 steps): 40 min on 32 vCPUs (Intel Xeon)"}, {"method": "r²SCAN, among collinear orders", "program": "our DFT code", "qualified_as": {"magnetic order": "undecided"}, "values": {"magnetic order": "antiferromagnetic"}, "vCPU_hours": 156, "longest_run": "Our DFT code, r²SCAN relaxation (16 atoms, 168 k-points, spin-polarised, 4 steps): 90 min on 32 vCPUs (AMD EPYC)"}, {"method": "r²SCAN, among collinear orders", "program": "VASP 6.6.1", "qualified_as": {"magnetic order": "undecided"}, "caution": "Some of these results are doubtful; see the notes after them.", "values": {"magnetic order": "antiferromagnetic"}, "notes_on_the_results": {"notes": ["An earlier run with moments ended about 15 meV per atom below this state, in a state of the electrons that the final runs didn't find again. So the energy here is probably too high by about that, and the differences between the orders are in doubt and aren't counted as couplings."]}}, {"method": "SCAN, among collinear orders", "program": "VASP 6.6.1", "qualified_as": {"magnetic order": "undecided"}, "caution": "Some of these results are doubtful; see the notes after them.", "values": {"magnetic order": "antiferromagnetic"}, "notes_on_the_results": {"notes": ["An earlier run with moments ended about 12 meV per atom below this state, in a state of the electrons that the final runs didn't find again. So the energy here is probably too high by about that, and the differences between the orders are in doubt and aren't counted as couplings."]}}], "hybrid functionals": [{"method": "HSE06+D3, among a few collinear orders from r²SCAN's search", "program": "our DFT code", "qualified_as": {"magnetic order": "undecided"}, "values": {"magnetic order": "ferromagnetic"}, "vCPU_hours": 72, "longest_run": "Our DFT code, r²SCAN+rVV10 relaxation (16 atoms, 96 k-points, spin-polarised, 6 steps): 40 min on 32 vCPUs (Intel Xeon)"}]}, "without_a_value": [{"methods": ["HSEsol in our DFT code", "PBE0 in our DFT code", "B3LYP in our DFT code", "r²SCANh in our DFT code", "r²SCAN0 in our DFT code", "OFR2 in VASP"], "why": "It gave no result. The electrons did not reach self-consistency."}, {"methods": ["vdW-DF2 in VASP"], "why": "It gave no result. The electrons settled in another state when the bands were calculated."}], "notes_on_the_results": {"notes_on_several_methods": [{"methods": ["RPBE, among collinear orders", "BEEF-vdW, among collinear orders", "rVV10, among collinear orders", "r²SCAN+D3, among collinear orders", "r²SCAN+D4, among collinear orders", "r²SCAN+rVV10, among collinear orders"], "note": "In our runs on such 4f spins, the parallel order and the best opposed one mostly lie within a few meV, so a difference this large probably comes from another filling of the 4f orbitals. It isn't counted as a coupling of the spins, and the order is in doubt."}, {"methods": ["optB88-vdW, among collinear orders", "rVV10, among collinear orders", "LAK, among collinear orders", "MS2, among collinear orders", "r²SCAN, among collinear orders in VASP 6.6.1"], "note": "The order that is lowest in the list has no final run to set against this one, so the pattern of the opposed spins is in doubt."}]}}